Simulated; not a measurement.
{"formula": "Ca", "space_group": "Fm-3m", "property": "Sommerfeld coefficient", "units": {"Sommerfeld coefficient": "mJ/(mol K²)"}, "notes": ["A measured coefficient includes the enhancement of the electrons' mass by phonons and by spin fluctuations.", "The measured volume is a single paper's, mostly at room temperature, and other papers' can differ from it by 1 or 2%.", "A value from a ground state's bands leaves out spin–orbit coupling.", "The starting structure is a measured one from the Crystallography Open Database, with 1 atom in the primitive cell.", "Each ground state has the lowest of a few collinear magnetic orders, which needn't be the real crystal's.", "A method without structure_from relaxed the crystal itself. Its time sums all of its runs on this crystal, with any search of magnetic orders. A method with structure_from starts from that ground state, whose runs its time leaves out, and so does one with relaxed_again_from, which then relaxes the crystal by its own method. Runs on elements and free atoms, which many crystals share, are mostly left out too. Machines differ, so like runs' times can differ severalfold. K-points are counted before symmetry."], "measured": [{"quantity": "Sommerfeld coefficient", "value": 2.9, "conditions": "from the heat capacity", "source": "quoted by Wikipedia"}], "calculated": {"the local density approximation": [{"method": "LDA's bands alone, averaged over about 0.1 eV", "program": "our DFT code", "values": {"Sommerfeld coefficient": 3.45}, "minus_measured": {"Sommerfeld coefficient": 0.55}, "volume_above_measured_percent": -12.9, "magnetic_order": "none", "vCPU_hours": 0.016, "longest_run": "Our DFT code, LDA relaxation (1 atom, 13×13×13 k-mesh, spin-polarised, 5 steps): 5 s on 4 vCPUs (AMD EPYC)"}], "GGAs": [{"method": "AM05's bands alone, averaged over about 0.1 eV", "program": "VASP 6.6.1", "values": {"Sommerfeld coefficient": 3.4}, "minus_measured": {"Sommerfeld coefficient": 0.5}, "volume_above_measured_percent": -5.4, "magnetic_order": "none"}, {"method": "BLYP's bands alone, averaged over about 0.1 eV", "program": "our DFT code", "values": {"Sommerfeld coefficient": 3.67}, "minus_measured": {"Sommerfeld coefficient": 0.77}, "volume_above_measured_percent": -2.6, "magnetic_order": "none", "vCPU_hours": 0.0067, "longest_run": "Our DFT code, BLYP relaxation (1 atom, 13×13×13 k-mesh, 4 steps): 2 s on 4 vCPUs (AMD EPYC)"}, {"method": "PBE's bands alone, averaged over about 0.1 eV", "program": "our DFT code", "values": {"Sommerfeld coefficient": 3.45}, "minus_measured": {"Sommerfeld coefficient": 0.55}, "volume_above_measured_percent": -3.3, "magnetic_order": "none", "vCPU_hours": 0.027, "longest_run": "Our DFT code, PBE relaxation (1 atom, 13×13×13 k-mesh, spin-polarised, 5 steps): 10 s on 4 vCPUs (Intel Xeon)"}, {"method": "PBEsol's bands alone, averaged over about 0.1 eV", "program": "our DFT code", "values": {"Sommerfeld coefficient": 3.49}, "minus_measured": {"Sommerfeld coefficient": 0.59}, "volume_above_measured_percent": -7.0, "magnetic_order": "none", "vCPU_hours": 0.018, "longest_run": "Our DFT code, PBEsol relaxation (1 atom, 13×13×13 k-mesh, spin-polarised, 5 steps): 6 s on 4 vCPUs (AMD EPYC)"}, {"method": "revPBE's bands alone, averaged over about 0.1 eV", "program": "our DFT code", "values": {"Sommerfeld coefficient": 3.36}, "minus_measured": {"Sommerfeld coefficient": 0.46}, "volume_above_measured_percent": 0.7, "magnetic_order": "none", "vCPU_hours": 0.017, "longest_run": "Our DFT code, revPBE relaxation (1 atom, 13×13×13 k-mesh, spin-polarised, 4 steps): 5 s on 4 vCPUs (AMD EPYC)"}, {"method": "RPBE's bands alone, averaged over about 0.1 eV", "program": "our DFT code", "values": {"Sommerfeld coefficient": 3.33}, "minus_measured": {"Sommerfeld coefficient": 0.43}, "volume_above_measured_percent": 1.8, "magnetic_order": "none", "vCPU_hours": 0.019, "longest_run": "Our DFT code, RPBE relaxation (1 atom, 13×13×13 k-mesh, spin-polarised, 5 steps): 6 s on 4 vCPUs (AMD EPYC)"}], "GGAs with dispersion forces": [{"method": "BEEF-vdW's bands alone, averaged over about 0.1 eV", "program": "VASP 6.6.1", "values": {"Sommerfeld coefficient": 3.38}, "minus_measured": {"Sommerfeld coefficient": 0.48}, "volume_above_measured_percent": -1.3, "magnetic_order": "none"}, {"method": "optB86b-vdW's bands alone, averaged over about 0.1 eV", "program": "VASP 6.6.1", "values": {"Sommerfeld coefficient": 3.42}, "minus_measured": {"Sommerfeld coefficient": 0.52}, "volume_above_measured_percent": -7.0, "magnetic_order": "none"}, {"method": "optB88-vdW's bands alone, averaged over about 0.1 eV", "program": "VASP 6.6.1", "values": {"Sommerfeld coefficient": 3.43}, "minus_measured": {"Sommerfeld coefficient": 0.53}, "volume_above_measured_percent": -7.7, "magnetic_order": "none"}, {"method": "PBE+D3's bands alone, averaged over about 0.1 eV", "program": "our DFT code", "values": {"Sommerfeld coefficient": 3.48}, "minus_measured": {"Sommerfeld coefficient": 0.58}, "volume_above_measured_percent": -8.0, "magnetic_order": "none", "vCPU_hours": 0.03, "longest_run": "Our DFT code, PBE+D3 relaxation (1 atom, 13×13×13 k-mesh, spin-polarised, 5 steps): 11 s on 4 vCPUs (Intel Xeon)"}, {"method": "rev-vdW-DF2's bands alone, averaged over about 0.1 eV", "program": "VASP 6.6.1", "values": {"Sommerfeld coefficient": 3.44}, "minus_measured": {"Sommerfeld coefficient": 0.54}, "volume_above_measured_percent": -6.9, "magnetic_order": "none"}, {"method": "revPBE+D3's bands alone, averaged over about 0.1 eV", "program": "our DFT code", "values": {"Sommerfeld coefficient": 3.42}, "minus_measured": {"Sommerfeld coefficient": 0.52}, "volume_above_measured_percent": -7.8, "magnetic_order": "none", "vCPU_hours": 0.019, "longest_run": "Our DFT code, revPBE+D3 relaxation (1 atom, 13×13×13 k-mesh, spin-polarised, 5 steps): 6 s on 4 vCPUs (AMD EPYC)"}, {"method": "rVV10's bands alone, averaged over about 0.1 eV", "program": "VASP 6.6.1", "values": {"Sommerfeld coefficient": 3.41}, "minus_measured": {"Sommerfeld coefficient": 0.51}, "volume_above_measured_percent": -7.1, "magnetic_order": "none"}, {"method": "vdW-DF-cx's bands alone, averaged over about 0.1 eV", "program": "VASP 6.6.1", "values": {"Sommerfeld coefficient": 3.4}, "minus_measured": {"Sommerfeld coefficient": 0.5}, "volume_above_measured_percent": -6.4, "magnetic_order": "none"}, {"method": "vdW-DF2's bands alone, averaged over about 0.1 eV", "program": "VASP 6.6.1", "values": {"Sommerfeld coefficient": 3.47}, "minus_measured": {"Sommerfeld coefficient": 0.57}, "volume_above_measured_percent": -5.5, "magnetic_order": "none"}, {"method": "vdW-DF3-opt2's bands alone, averaged over about 0.1 eV", "program": "VASP 6.6.1", "values": {"Sommerfeld coefficient": 3.43}, "minus_measured": {"Sommerfeld coefficient": 0.53}, "volume_above_measured_percent": -7.7, "magnetic_order": "none"}], "meta-GGAs": [{"method": "LAK's bands alone, averaged over about 0.1 eV", "program": "VASP 6.6.1", "values": {"Sommerfeld coefficient": 2.69}, "minus_measured": {"Sommerfeld coefficient": -0.21}, "volume_above_measured_percent": -1.3, "magnetic_order": "none"}, {"method": "MS2's bands alone, averaged over about 0.1 eV", "program": "VASP 6.6.1", "qualified_as": {"Sommerfeld coefficient": "in its own ferromagnetic order"}, "values": {"Sommerfeld coefficient": 2.07}, "minus_measured": {"Sommerfeld coefficient": -0.83}, "volume_above_measured_percent": -3.1, "magnetic_order": "ferromagnetic, undecided"}, {"method": "OFR2's bands alone, averaged over about 0.1 eV", "program": "VASP 6.6.1", "values": {"Sommerfeld coefficient": 3.11}, "minus_measured": {"Sommerfeld coefficient": 0.21}, "volume_above_measured_percent": -4.6, "magnetic_order": "none"}, {"method": "revTPSS's bands alone, averaged over about 0.1 eV", "program": "VASP 6.6.1", "values": {"Sommerfeld coefficient": 3.24}, "minus_measured": {"Sommerfeld coefficient": 0.34}, "volume_above_measured_percent": -3.8, "magnetic_order": "none"}, {"method": "r²SCAN's bands alone, averaged over about 0.1 eV", "program": "our DFT code", "values": {"Sommerfeld coefficient": 2.94}, "minus_measured": {"Sommerfeld coefficient": 0.04}, "volume_above_measured_percent": -1.1, "magnetic_order": "none", "vCPU_hours": 0.018, "longest_run": "Our DFT code, r²SCAN relaxation (1 atom, 13×13×13 k-mesh, spin-polarised, 2 steps): 5 s on 4 vCPUs (AMD EPYC)"}, {"method": "r²SCAN's bands alone, averaged over about 0.1 eV", "program": "VASP 6.6.1", "values": {"Sommerfeld coefficient": 2.95}, "minus_measured": {"Sommerfeld coefficient": 0.05}, "volume_above_measured_percent": -1.3, "magnetic_order": "none"}, {"method": "r²SCAN+D3's bands alone, averaged over about 0.1 eV", "program": "our DFT code", "values": {"Sommerfeld coefficient": 2.96}, "minus_measured": {"Sommerfeld coefficient": 0.06}, "volume_above_measured_percent": -3.3, "magnetic_order": "none", "vCPU_hours": 0.03, "longest_run": "Our DFT code, r²SCAN+D3 relaxation (1 atom, 13×13×13 k-mesh, spin-polarised, 5 steps): 10 s on 4 vCPUs (AMD EPYC)"}, {"method": "r²SCAN+D4's bands alone, averaged over about 0.1 eV", "program": "our DFT code", "values": {"Sommerfeld coefficient": 2.95}, "minus_measured": {"Sommerfeld coefficient": 0.05}, "volume_above_measured_percent": -2.2, "magnetic_order": "none", "vCPU_hours": 0.028, "longest_run": "Our DFT code, r²SCAN+D4 relaxation (1 atom, 13×13×13 k-mesh, spin-polarised, 4 steps): 10 s on 4 vCPUs (AMD EPYC)"}, {"method": "r²SCAN+rVV10's bands alone, averaged over about 0.1 eV", "program": "our DFT code", "values": {"Sommerfeld coefficient": 2.93}, "minus_measured": {"Sommerfeld coefficient": 0.03}, "volume_above_measured_percent": -2.2, "magnetic_order": "none", "vCPU_hours": 0.04, "longest_run": "Our DFT code, r²SCAN+rVV10 relaxation (1 atom, 13×13×13 k-mesh, spin-polarised, 4 steps): 13 s on 4 vCPUs (AMD EPYC)"}]}, "without_a_value": [{"methods": ["SCAN in VASP"], "why": "It gave no result. The electrons did not reach self-consistency."}]}